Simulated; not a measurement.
{"formula": "UAl3", "space_group": "Pm-3m", "property": "Sommerfeld coefficient", "units": {"Sommerfeld coefficient": "mJ/(mol K²)"}, "notes": ["A measured coefficient includes the enhancement of the electrons' mass by phonons and by spin fluctuations.", "A value from a ground state's bands leaves out spin–orbit coupling.", "The starting structure is a calculated one from the Materials Project, with 4 atoms in the primitive cell.", "Each ground state has the lowest of a few collinear magnetic orders, which needn't be the real crystal's.", "A method without structure_from relaxed the crystal itself. Its time sums all of its runs on this crystal, with any search of magnetic orders. A method with structure_from starts from that ground state, whose runs its time leaves out, and so does one with relaxed_again_from, which then relaxes the crystal by its own method. Runs on elements and free atoms, which many crystals share, are mostly left out too. Machines differ, so like runs' times can differ severalfold. K-points are counted before symmetry."], "notes_on_several_methods": [{"methods": ["LDA's bands alone, averaged over about 0.1 eV", "AM05's bands alone, averaged over about 0.1 eV", "BLYP's bands alone, averaged over about 0.1 eV", "PBE's bands alone, averaged over about 0.1 eV", "PBEsol's bands alone, averaged over about 0.1 eV", "revPBE's bands alone, averaged over about 0.1 eV", "RPBE's bands alone, averaged over about 0.1 eV", "BEEF-vdW's bands alone, averaged over about 0.1 eV", "optB86b-vdW's bands alone, averaged over about 0.1 eV", "optB88-vdW's bands alone, averaged over about 0.1 eV", "PBE+D3's bands alone, averaged over about 0.1 eV", "rev-vdW-DF2's bands alone, averaged over about 0.1 eV", "revPBE+D3's bands alone, averaged over about 0.1 eV", "rVV10's bands alone, averaged over about 0.1 eV", "vdW-DF-cx's bands alone, averaged over about 0.1 eV", "vdW-DF2's bands alone, averaged over about 0.1 eV", "vdW-DF3-opt2's bands alone, averaged over about 0.1 eV", "LAK's bands alone, averaged over about 0.1 eV", "MS2's bands alone, averaged over about 0.1 eV", "revTPSS's bands alone, averaged over about 0.1 eV", "r²SCAN's bands alone, averaged over about 0.1 eV in VASP 6.6.1", "r²SCAN+D3's bands alone, averaged over about 0.1 eV", "r²SCAN+D4's bands alone, averaged over about 0.1 eV", "r²SCAN-L's bands alone, averaged over about 0.1 eV", "SCAN's bands alone, averaged over about 0.1 eV"], "note": "Spin–orbit coupling, which is left out, splits the 5f bands of uranium, and DFT can miss strong correlation in them, so the real states at the Fermi level may be quite different."}], "measured": [{"quantity": "Sommerfeld coefficient", "value": 43, "source": "quoted by Fujimori et al., arXiv:1709.06235, 2017"}], "calculated": {"the local density approximation": [{"method": "LDA's bands alone, averaged over about 0.1 eV", "program": "our DFT code", "qualified_as": {"Sommerfeld coefficient": "in its own antiferromagnetic order"}, "values": {"Sommerfeld coefficient": 22.6}, "minus_measured": {"Sommerfeld coefficient": -20.4}, "magnetic_order": "antiferromagnetic", "vCPU_hours": 0.22, "longest_run": "Our DFT code, LDA relaxation (4 atoms, 2,916 k-points, spin-polarised, 4 steps): 41 s on 4 vCPUs (Intel Xeon)"}], "GGAs": [{"method": "AM05's bands alone, averaged over about 0.1 eV", "program": "VASP 6.6.1", "qualified_as": {"Sommerfeld coefficient": "in its own antiferromagnetic order"}, "values": {"Sommerfeld coefficient": 23.0}, "minus_measured": {"Sommerfeld coefficient": -20.0}, "magnetic_order": "antiferromagnetic"}, {"method": "BLYP's bands alone, averaged over about 0.1 eV", "program": "our DFT code", "qualified_as": {"Sommerfeld coefficient": "in its own antiferromagnetic order"}, "values": {"Sommerfeld coefficient": 9.15}, "minus_measured": {"Sommerfeld coefficient": -33.85}, "magnetic_order": "antiferromagnetic", "vCPU_hours": 0.2, "longest_run": "Our DFT code, BLYP single point (8 atoms, 8×8×8 k-mesh, spin-polarised): 30 s on 4 vCPUs (Intel Xeon)"}, {"method": "PBE's bands alone, averaged over about 0.1 eV", "program": "VASP 6.6.1", "qualified_as": {"Sommerfeld coefficient": "in its own antiferromagnetic order"}, "values": {"Sommerfeld coefficient": 13.2}, "minus_measured": {"Sommerfeld coefficient": -29.8}, "magnetic_order": "antiferromagnetic"}, {"method": "PBE's bands alone, averaged over about 0.1 eV", "program": "our DFT code", "qualified_as": {"Sommerfeld coefficient": "in its own antiferromagnetic order"}, "values": {"Sommerfeld coefficient": 13.9}, "minus_measured": {"Sommerfeld coefficient": -29.1}, "magnetic_order": "antiferromagnetic", "vCPU_hours": 0.21, "longest_run": "Our DFT code, PBE relaxation (8 atoms, 8×8×8 k-mesh, spin-polarised, 4 steps): 43 s on 4 vCPUs (Intel Xeon)"}, {"method": "PBEsol's bands alone, averaged over about 0.1 eV", "program": "our DFT code", "qualified_as": {"Sommerfeld coefficient": "in its own antiferromagnetic order"}, "values": {"Sommerfeld coefficient": 20.6}, "minus_measured": {"Sommerfeld coefficient": -22.4}, "magnetic_order": "antiferromagnetic", "vCPU_hours": 0.25, "longest_run": "Our DFT code, PBEsol relaxation (4 atoms, 2,916 k-points, spin-polarised, 4 steps): 35 s on 4 vCPUs (AMD EPYC)"}, {"method": "PBEsol's bands alone, averaged over about 0.1 eV", "program": "VASP 6.6.1", "qualified_as": {"Sommerfeld coefficient": "in its own antiferromagnetic order"}, "values": {"Sommerfeld coefficient": 20.7}, "minus_measured": {"Sommerfeld coefficient": -22.3}, "magnetic_order": "antiferromagnetic"}, {"method": "revPBE's bands alone, averaged over about 0.1 eV", "program": "our DFT code", "qualified_as": {"Sommerfeld coefficient": "in its own antiferromagnetic order"}, "values": {"Sommerfeld coefficient": 12.3}, "minus_measured": {"Sommerfeld coefficient": -30.7}, "magnetic_order": "antiferromagnetic", "vCPU_hours": 0.2, "longest_run": "Our DFT code, revPBE single point (8 atoms, 8×8×8 k-mesh, spin-polarised): 27 s on 4 vCPUs (Intel Xeon)"}, {"method": "RPBE's bands alone, averaged over about 0.1 eV", "program": "our DFT code", "qualified_as": {"Sommerfeld coefficient": "in its own antiferromagnetic order"}, "values": {"Sommerfeld coefficient": 11.8}, "minus_measured": {"Sommerfeld coefficient": -31.2}, "magnetic_order": "antiferromagnetic", "vCPU_hours": 0.24, "longest_run": "Our DFT code, RPBE single point (8 atoms, 8×8×8 k-mesh, spin-polarised): 28 s on 4 vCPUs (Intel Xeon)"}], "GGAs with dispersion forces": [{"method": "BEEF-vdW's bands alone, averaged over about 0.1 eV", "program": "VASP 6.6.1", "qualified_as": {"Sommerfeld coefficient": "in its own antiferromagnetic order"}, "values": {"Sommerfeld coefficient": 7.95}, "minus_measured": {"Sommerfeld coefficient": -35.05}, "magnetic_order": "antiferromagnetic"}, {"method": "optB86b-vdW's bands alone, averaged over about 0.1 eV", "program": "VASP 6.6.1", "qualified_as": {"Sommerfeld coefficient": "in its own antiferromagnetic order"}, "values": {"Sommerfeld coefficient": 15.2}, "minus_measured": {"Sommerfeld coefficient": -27.8}, "magnetic_order": "antiferromagnetic"}, {"method": "optB88-vdW's bands alone, averaged over about 0.1 eV", "program": "VASP 6.6.1", "qualified_as": {"Sommerfeld coefficient": "in its own antiferromagnetic order"}, "values": {"Sommerfeld coefficient": 10.7}, "minus_measured": {"Sommerfeld coefficient": -32.3}, "magnetic_order": "antiferromagnetic"}, {"method": "PBE+D3's bands alone, averaged over about 0.1 eV", "program": "our DFT code", "qualified_as": {"Sommerfeld coefficient": "in its own antiferromagnetic order"}, "values": {"Sommerfeld coefficient": 15.2}, "minus_measured": {"Sommerfeld coefficient": -27.8}, "magnetic_order": "antiferromagnetic", "vCPU_hours": 0.16, "longest_run": "Our DFT code, PBE+D3 relaxation (4 atoms, 2,916 k-points, spin-polarised, 2 steps): 28 s on 4 vCPUs (Intel Xeon)"}, {"method": "rev-vdW-DF2's bands alone, averaged over about 0.1 eV", "program": "VASP 6.6.1", "qualified_as": {"Sommerfeld coefficient": "in its own antiferromagnetic order"}, "values": {"Sommerfeld coefficient": 15.0}, "minus_measured": {"Sommerfeld coefficient": -28.0}, "magnetic_order": "antiferromagnetic"}, {"method": "revPBE+D3's bands alone, averaged over about 0.1 eV", "program": "our DFT code", "qualified_as": {"Sommerfeld coefficient": "in its own antiferromagnetic order"}, "values": {"Sommerfeld coefficient": 15.1}, "minus_measured": {"Sommerfeld coefficient": -27.9}, "magnetic_order": "antiferromagnetic", "vCPU_hours": 0.17, "longest_run": "Our DFT code, revPBE+D3 relaxation (4 atoms, 2,916 k-points, spin-polarised, 4 steps): 40 s on 4 vCPUs (Intel Xeon)"}, {"method": "rVV10's bands alone, averaged over about 0.1 eV", "program": "VASP 6.6.1", "qualified_as": {"Sommerfeld coefficient": "in its own antiferromagnetic order"}, "values": {"Sommerfeld coefficient": 9.03}, "minus_measured": {"Sommerfeld coefficient": -33.97}, "magnetic_order": "antiferromagnetic"}, {"method": "vdW-DF-cx's bands alone, averaged over about 0.1 eV", "program": "VASP 6.6.1", "qualified_as": {"Sommerfeld coefficient": "in its own antiferromagnetic order"}, "values": {"Sommerfeld coefficient": 18.2}, "minus_measured": {"Sommerfeld coefficient": -24.8}, "magnetic_order": "antiferromagnetic"}, {"method": "vdW-DF2's bands alone, averaged over about 0.1 eV", "program": "VASP 6.6.1", "qualified_as": {"Sommerfeld coefficient": "in its own antiferromagnetic order"}, "values": {"Sommerfeld coefficient": 6.14}, "minus_measured": {"Sommerfeld coefficient": -36.86}, "magnetic_order": "antiferromagnetic"}, {"method": "vdW-DF3-opt2's bands alone, averaged over about 0.1 eV", "program": "VASP 6.6.1", "qualified_as": {"Sommerfeld coefficient": "in its own antiferromagnetic order"}, "values": {"Sommerfeld coefficient": 15.3}, "minus_measured": {"Sommerfeld coefficient": -27.7}, "magnetic_order": "antiferromagnetic"}], "meta-GGAs": [{"method": "LAK's bands alone, averaged over about 0.1 eV", "program": "VASP 6.6.1", "qualified_as": {"Sommerfeld coefficient": "in its own antiferromagnetic order"}, "values": {"Sommerfeld coefficient": 4.26}, "minus_measured": {"Sommerfeld coefficient": -38.74}, "magnetic_order": "antiferromagnetic"}, {"method": "MS2's bands alone, averaged over about 0.1 eV", "program": "VASP 6.6.1", "qualified_as": {"Sommerfeld coefficient": "in its own antiferromagnetic order"}, "values": {"Sommerfeld coefficient": 6.56}, "minus_measured": {"Sommerfeld coefficient": -36.44}, "magnetic_order": "antiferromagnetic"}, {"method": "revTPSS's bands alone, averaged over about 0.1 eV", "program": "VASP 6.6.1", "qualified_as": {"Sommerfeld coefficient": "in its own antiferromagnetic order"}, "values": {"Sommerfeld coefficient": 8.88}, "minus_measured": {"Sommerfeld coefficient": -34.12}, "magnetic_order": "antiferromagnetic"}, {"method": "r²SCAN's bands alone, averaged over about 0.1 eV", "program": "our DFT code", "qualified_as": {"Sommerfeld coefficient": "in its own antiferromagnetic order"}, "notes": ["DFT can miss strong correlation in the 5f bands of uranium, so the real states at the Fermi level may be quite different."], "values": {"Sommerfeld coefficient": 4.69}, "minus_measured": {"Sommerfeld coefficient": -38.31}, "magnetic_order": "antiferromagnetic", "vCPU_hours": 0.32, "longest_run": "Our DFT code, r²SCAN single point (8 atoms, 8×8×8 k-mesh, spin-polarised): 44 s on 4 vCPUs (Intel Xeon)"}, {"method": "r²SCAN's bands alone, averaged over about 0.1 eV", "program": "VASP 6.6.1", "qualified_as": {"Sommerfeld coefficient": "in its own antiferromagnetic order"}, "values": {"Sommerfeld coefficient": 4.36}, "minus_measured": {"Sommerfeld coefficient": -38.64}, "magnetic_order": "antiferromagnetic"}, {"method": "r²SCAN+D3's bands alone, averaged over about 0.1 eV", "program": "our DFT code", "qualified_as": {"Sommerfeld coefficient": "in its own antiferromagnetic order"}, "values": {"Sommerfeld coefficient": 4.81}, "minus_measured": {"Sommerfeld coefficient": -38.19}, "magnetic_order": "antiferromagnetic", "vCPU_hours": 0.25, "longest_run": "Our DFT code, r²SCAN+D3 single point (8 atoms, 8×8×8 k-mesh, spin-polarised): 41 s on 4 vCPUs (Intel Xeon)"}, {"method": "r²SCAN+D4's bands alone, averaged over about 0.1 eV", "program": "our DFT code", "qualified_as": {"Sommerfeld coefficient": "in its own antiferromagnetic order"}, "values": {"Sommerfeld coefficient": 4.77}, "minus_measured": {"Sommerfeld coefficient": -38.23}, "magnetic_order": "antiferromagnetic", "vCPU_hours": 0.25, "longest_run": "Our DFT code, r²SCAN+D4 single point (8 atoms, 8×8×8 k-mesh, spin-polarised): 44 s on 4 vCPUs (Intel Xeon)"}, {"method": "r²SCAN+rVV10's bands alone, averaged over about 0.1 eV", "program": "our DFT code", "qualified_as": {"Sommerfeld coefficient": "in its own antiferromagnetic order"}, "notes": ["DFT can miss strong correlation in the 5f bands of uranium, so the real states at the Fermi level may be quite different."], "values": {"Sommerfeld coefficient": 4.77}, "minus_measured": {"Sommerfeld coefficient": -38.23}, "magnetic_order": "antiferromagnetic", "vCPU_hours": 0.39, "longest_run": "Our DFT code, r²SCAN+rVV10 relaxation (4 atoms, 500 k-points, spin-polarised, 5 steps): 46 s on 4 vCPUs (Intel Xeon)"}, {"method": "r²SCAN-L's bands alone, averaged over about 0.1 eV", "program": "VASP 6.6.1", "qualified_as": {"Sommerfeld coefficient": "in its own antiferromagnetic order"}, "values": {"Sommerfeld coefficient": 4.5}, "minus_measured": {"Sommerfeld coefficient": -38.5}, "magnetic_order": "antiferromagnetic"}]}, "without_a_value": [{"methods": ["OFR2 in VASP"], "why": "It gave no result. The electrons settled in another state when the bands were calculated."}, {"methods": ["r²SCAN in ABINIT"], "why": "Our set-up doesn't run it."}]}